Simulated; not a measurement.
{"formula": "Sr(NO3)2", "space_group": "Pa-3", "property": "formation and cohesive energy", "units": {"formation energy": "eV per atom", "cohesive energy": "eV per atom"}, "notes": ["A measured enthalpy of formation is usually for about 298 K, and from the elements in their standard states. It includes zero-point motion and the heat that the compound and its elements take up from 0 K, which a calculated formation energy leaves out.", "The measured volume is a single paper's, mostly at room temperature, and other papers' can differ from it by 1 or 2%.", "The starting structure is a measured one from the Crystallography Open Database, with 36 atoms in the primitive cell.", "A method without structure_from relaxed the crystal itself. Its time sums all of its runs on this crystal, with any search of magnetic orders. A method with structure_from starts from that ground state, whose runs its time leaves out, and so does one with relaxed_again_from, which then relaxes the crystal by its own method. Runs on elements and free atoms, which many crystals share, are mostly left out too. Machines differ, so like runs' times can differ severalfold. K-points are counted before symmetry."], "measured": [{"quantity": "enthalpy of formation", "value": -1.127, "conditions": "at 298 K, taken here to be of the form with space group Pa-3", "source": "quoted by Stern, Journal of Physical and Chemical Reference Data, 1972"}, {"quantity": "cohesive energy", "value": 4.12, "conditions": "as an enthalpy, which we made from the first enthalpy of formation above and the elements' measured enthalpies of atomisation at 298 K", "source": "for the elements, McBride et al., NASA Glenn Coefficients for Calculating Thermodynamic Properties of Individual Species, 2002; Cox et al., CODATA Key Values for Thermodynamics, 1989", "remark": "Vibrations, and the free atoms' spin–orbit coupling, usually put such a value below the cohesive energy that is calculated without them, most of all with light or with heavy elements."}], "calculated": {"the local density approximation": [{"method": "LDA", "program": "our DFT code", "notes": ["Its PAW files were made for PBE, and in tests two programs' LDA formation energies typically differed by 0.01 eV per atom, and by 0.02 in oxides."], "values": {"formation energy": -1.494}, "minus_measured": {"formation energy": -0.367}, "volume_above_measured_percent": -8.4, "vCPU_hours": 0.083, "longest_run": "Our DFT code, LDA relaxation (36 atoms, 3×3×3 k-mesh, 8 steps): 28 s on 4 vCPUs (AMD EPYC)"}], "GGAs": [{"method": "BLYP", "program": "our DFT code", "values": {"formation energy": -1.028}, "minus_measured": {"formation energy": 0.099}, "volume_above_measured_percent": 9.9, "vCPU_hours": 0.15, "longest_run": "Our DFT code, BLYP relaxation (36 atoms, 3×3×3 k-mesh, 11 steps): 61 s on 4 vCPUs (AMD EPYC)"}, {"method": "PBE", "program": "our DFT code", "values": {"formation energy": -1.107}, "minus_measured": {"formation energy": 0.02}, "volume_above_measured_percent": 5.6, "vCPU_hours": 0.11, "longest_run": "Our DFT code, PBE relaxation (36 atoms, 3×3×3 k-mesh, 8 steps): 29 s on 4 vCPUs (AMD EPYC)"}, {"method": "PBEsol", "program": "our DFT code", "values": {"formation energy": -1.233}, "minus_measured": {"formation energy": -0.106}, "volume_above_measured_percent": -1.2, "vCPU_hours": 0.11, "longest_run": "Our DFT code, PBEsol relaxation (36 atoms, 3×3×3 k-mesh, 6 steps): 22 s on 4 vCPUs (AMD EPYC)"}, {"method": "revPBE", "program": "our DFT code", "values": {"formation energy": -0.962}, "minus_measured": {"formation energy": 0.165}, "volume_above_measured_percent": 14.0, "vCPU_hours": 0.15, "longest_run": "Our DFT code, revPBE relaxation (36 atoms, 3×3×3 k-mesh, 11 steps): 64 s on 4 vCPUs (AMD EPYC)", "notes_on_the_results": {"notes": ["Its formation energy is from fcc Sr (space group Fm-3m, ferromagnetic in revPBE, unlike the real metal), N₂ molecules and O₂ molecules."]}}, {"method": "RPBE", "program": "our DFT code", "values": {"formation energy": -0.963}, "minus_measured": {"formation energy": 0.164}, "volume_above_measured_percent": 15.9, "vCPU_hours": 0.14, "longest_run": "Our DFT code, RPBE relaxation (36 atoms, 3×3×3 k-mesh, 14 steps): 52 s on 4 vCPUs (AMD EPYC)", "notes_on_the_results": {"notes": ["Its formation energy is from fcc Sr (space group Fm-3m, ferromagnetic in RPBE, unlike the real metal), N₂ molecules and O₂ molecules."]}}], "GGAs with dispersion forces": [{"method": "BEEF-vdW", "program": "VASP 6.6.1", "values": {"formation energy": -1.095}, "minus_measured": {"formation energy": 0.032}, "volume_above_measured_percent": 7.9}, {"method": "optB86b-vdW", "program": "VASP 6.6.1", "values": {"formation energy": -1.245}, "minus_measured": {"formation energy": -0.118}, "volume_above_measured_percent": -1.1}, {"method": "optB88-vdW", "program": "VASP 6.6.1", "values": {"formation energy": -1.244}, "minus_measured": {"formation energy": -0.117}, "volume_above_measured_percent": -0.8}, {"method": "PBE+D3", "program": "our DFT code", "values": {"formation energy": -1.174}, "minus_measured": {"formation energy": -0.047}, "volume_above_measured_percent": 1.8, "vCPU_hours": 0.1, "longest_run": "Our DFT code, PBE+D3 relaxation (36 atoms, 3×3×3 k-mesh, 7 steps): 36 s on 4 vCPUs (AMD EPYC)"}, {"method": "rev-vdW-DF2", "program": "VASP 6.6.1", "values": {"formation energy": -1.218}, "minus_measured": {"formation energy": -0.091}, "volume_above_measured_percent": -0.4}, {"method": "revPBE+D3", "program": "our DFT code", "values": {"formation energy": -1.086}, "minus_measured": {"formation energy": 0.041}, "volume_above_measured_percent": 4.7, "vCPU_hours": 0.12, "longest_run": "Our DFT code, revPBE+D3 relaxation (36 atoms, 3×3×3 k-mesh, 8 steps): 43 s on 4 vCPUs (AMD EPYC)"}, {"method": "rVV10", "program": "VASP 6.6.1", "values": {"formation energy": -1.203}, "minus_measured": {"formation energy": -0.076}, "volume_above_measured_percent": 0.0}, {"method": "vdW-DF-cx", "program": "VASP 6.6.1", "values": {"formation energy": -1.22}, "minus_measured": {"formation energy": -0.093}, "volume_above_measured_percent": -0.4}, {"method": "vdW-DF2", "program": "VASP 6.6.1", "values": {"formation energy": -1.132}, "minus_measured": {"formation energy": -0.005}, "volume_above_measured_percent": 5.0}, {"method": "vdW-DF3-opt2", "program": "VASP 6.6.1", "values": {"formation energy": -1.257}, "minus_measured": {"formation energy": -0.13}, "volume_above_measured_percent": -1.8}], "meta-GGAs": [{"method": "LAK", "program": "VASP 6.6.1", "values": {"formation energy": -1.185}, "minus_measured": {"formation energy": -0.058}, "volume_above_measured_percent": -1.3}, {"method": "MS2", "program": "VASP 6.6.1", "values": {"formation energy": -1.086}, "minus_measured": {"formation energy": 0.041}, "volume_above_measured_percent": 0.5}, {"method": "revTPSS", "program": "VASP 6.6.1", "notes": ["In our tests this functional took one or more elements, which it isn't run on, to energies that seem too low by over 0.1 eV per atom. A compound could do the same."], "values": {"formation energy": -1.063}, "minus_measured": {"formation energy": 0.064}, "volume_above_measured_percent": 2.6}, {"method": "r²SCAN", "program": "our DFT code", "values": {"formation energy": -1.171, "cohesive energy": 4.33}, "minus_measured": {"formation energy": -0.044, "cohesive energy": 0.21}, "volume_above_measured_percent": -0.5, "vCPU_hours": 0.14, "longest_run": "Our DFT code, r²SCAN relaxation (36 atoms, 3×3×3 k-mesh, 6 steps): 35 s on 4 vCPUs (Intel Xeon 6975P-C)", "notes_on_the_results": {"notes": ["Its formation energy is from fcc Sr (space group Fm-3m, ferromagnetic in r²SCAN, unlike the real metal; the moments lower it by about 8 meV per atom), N₂ molecules and O₂ molecules."]}}, {"method": "r²SCAN", "program": "VASP 6.6.1", "values": {"formation energy": -1.171, "cohesive energy": 4.3}, "minus_measured": {"formation energy": -0.044, "cohesive energy": 0.18}, "volume_above_measured_percent": -0.5, "notes_on_the_results": {"notes": ["Its formation energy is from fcc Sr (space group Fm-3m, ferromagnetic in r²SCAN, unlike the real metal; the moments lower it by about 8 meV per atom), N₂ molecules and O₂ molecules."]}}, {"method": "r²SCAN+D3", "program": "our DFT code", "values": {"formation energy": -1.207}, "minus_measured": {"formation energy": -0.08}, "volume_above_measured_percent": -2.1, "vCPU_hours": 0.26, "longest_run": "Our DFT code, r²SCAN+D3 single point (36 atoms, 3×3×3 k-mesh, spin-polarised): 32 s on 4 vCPUs (AMD EPYC)", "notes_on_the_results": {"notes": ["Its formation energy is from fcc Sr (space group Fm-3m, ferromagnetic in r²SCAN+D3, unlike the real metal; the moments lower it by about 8 meV per atom), N₂ molecules and O₂ molecules."]}}, {"method": "r²SCAN+D4", "program": "our DFT code", "values": {"formation energy": -1.208}, "minus_measured": {"formation energy": -0.081}, "volume_above_measured_percent": -1.9, "vCPU_hours": 0.21, "longest_run": "Our DFT code, r²SCAN+D4 relaxation (36 atoms, 3×3×3 k-mesh, 7 steps): 25 s on 16 vCPUs (AMD EPYC)", "notes_on_the_results": {"notes": ["Its formation energy is from fcc Sr (space group Fm-3m, ferromagnetic in r²SCAN+D4, unlike the real metal; the moments lower it by about 8 meV per atom), N₂ molecules and O₂ molecules."]}}, {"method": "r²SCAN+rVV10", "program": "our DFT code", "values": {"formation energy": -1.231, "cohesive energy": 4.41}, "minus_measured": {"formation energy": -0.104, "cohesive energy": 0.29}, "volume_above_measured_percent": -3.2, "vCPU_hours": 0.11, "H100_GPU_hours": 0.0026, "longest_run": "Our DFT code, r²SCAN+rVV10 single point with band energies (36 atoms, 3×3×3 k-mesh, bands at 2 k-points): 20 s on 4 vCPUs (Intel Xeon)", "notes_on_the_results": {"notes": ["Its formation energy is from fcc Sr (space group Fm-3m, ferromagnetic in r²SCAN+rVV10, unlike the real metal; the moments lower it by about 8 meV per atom), N₂ molecules and O₂ molecules."]}}, {"method": "SCAN", "program": "VASP 6.6.1", "values": {"formation energy": -1.176}, "minus_measured": {"formation energy": -0.049}, "volume_above_measured_percent": -2.3, "notes_on_the_results": {"notes": ["Its formation energy is from fcc Sr (space group Fm-3m, ferromagnetic in SCAN, unlike the real metal), N₂ molecules and O₂ molecules."]}}], "hybrid functionals": [{"method": "B3LYP", "program": "our DFT code", "values": {"formation energy": -1.062}, "minus_measured": {"formation energy": 0.065}, "volume_above_measured_percent": 5.6, "vCPU_hours": 1.3, "longest_run": "Our DFT code, B3LYP relaxation (36 atoms, 2×2×2 k-mesh, 8 steps): 3.5 min on 16 vCPUs (AMD EPYC)"}, {"method": "HSE06", "program": "our DFT code", "values": {"formation energy": -1.086}, "minus_measured": {"formation energy": 0.041}, "volume_above_measured_percent": 2.7, "vCPU_hours": 0.93, "longest_run": "Our DFT code, HSE06 relaxation (36 atoms, 2×2×2 k-mesh, 6 steps): 2.2 min on 16 vCPUs (AMD EPYC)", "notes_on_the_results": {"notes": ["Its formation energy is from fcc Sr (space group Fm-3m, ferromagnetic in the lowest state that our search found in HSE06, unlike the real metal; the moments lower it by about 5 meV per atom), N₂ molecules and O₂ molecules."]}}, {"method": "HSE06+D3", "program": "our DFT code", "values": {"formation energy": -1.15}, "minus_measured": {"formation energy": -0.023}, "volume_above_measured_percent": -1.5, "vCPU_hours": 1.3, "H100_GPU_hours": 0.0026, "longest_run": "Our DFT code, HSE06+D3 relaxation (36 atoms, 2×2×2 k-mesh, 6 steps): 3.3 min on 16 vCPUs (AMD EPYC)", "notes_on_the_results": {"notes": ["Its formation energy is from fcc Sr (space group Fm-3m, ferromagnetic in the lowest state that our search found in HSE06+D3, unlike the real metal; the moments lower it by about 5 meV per atom), N₂ molecules and O₂ molecules."]}}, {"method": "HSEsol", "program": "our DFT code", "values": {"formation energy": -1.186}, "minus_measured": {"formation energy": -0.059}, "volume_above_measured_percent": -2.4, "vCPU_hours": 1.3, "longest_run": "Our DFT code, HSEsol relaxation (36 atoms, 2×2×2 k-mesh, 6 steps): 3.9 min on 16 vCPUs (Intel Xeon)", "notes_on_the_results": {"notes": ["Its formation energy is from fcc Sr (space group Fm-3m, ferromagnetic in the lowest state that our search found in HSEsol, unlike the real metal), N₂ molecules and O₂ molecules."]}}, {"method": "PBE0", "program": "our DFT code", "values": {"formation energy": -1.089}, "minus_measured": {"formation energy": 0.038}, "volume_above_measured_percent": 2.5, "vCPU_hours": 1.5, "longest_run": "Our DFT code, PBE0 relaxation (36 atoms, 2×2×2 k-mesh, 6 steps): 4.5 min on 16 vCPUs (Intel Xeon)"}, {"method": "r²SCAN0", "program": "our DFT code", "values": {"formation energy": -1.124}, "minus_measured": {"formation energy": 0.003}, "volume_above_measured_percent": -1.6, "vCPU_hours": 1.4, "longest_run": "Our DFT code, r²SCAN0 relaxation (36 atoms, 2×2×2 k-mesh, 6 steps): 4.2 min on 16 vCPUs (Intel Xeon)", "notes_on_the_results": {"notes": ["Its formation energy is from fcc Sr (space group Fm-3m, ferromagnetic in the lowest state that our search found in r²SCAN0, unlike the real metal), N₂ molecules and O₂ molecules."]}}, {"method": "r²SCANh", "program": "our DFT code", "values": {"formation energy": -1.151}, "minus_measured": {"formation energy": -0.024}, "volume_above_measured_percent": -0.9, "vCPU_hours": 1.1, "longest_run": "Our DFT code, r²SCANh relaxation (36 atoms, 2×2×2 k-mesh, 5 steps): 3.2 min on 16 vCPUs (AMD EPYC)", "notes_on_the_results": {"notes": ["Its formation energy is from fcc Sr (space group Fm-3m, ferromagnetic in the lowest state that our search found in r²SCANh, unlike the real metal; the moments lower it by about 15 meV per atom), N₂ molecules and O₂ molecules."]}}]}, "without_a_value": [{"methods": ["AM05 in VASP"], "why": "It ran, and gave no value of this that we count. Its report says: Elemental O couldn't be calculated in AM05, so there is no formation energy."}, {"methods": ["OFR2 in VASP"], "why": "Our set-up doesn't run it."}]}